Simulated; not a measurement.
{"formula": "NaBF4", "space_group": "Cmcm", "property": "cell", "units": {"volume": "Å³ per atom", "a": "Å", "b": "Å", "c": "Å"}, "notes": ["The measured volume is a single paper's, mostly at room temperature, and other papers' can differ from it by 1 or 2%.", "A calculated cell leaves out zero-point and thermal expansion, unless its method names them.", "The starting structure is a measured one from the Crystallography Open Database, with 12 atoms in the primitive cell.", "A method without structure_from relaxed the crystal itself. Its time sums all of its runs on this crystal, with any search of magnetic orders. A method with structure_from starts from that ground state, whose runs its time leaves out, and so does one with relaxed_again_from, which then relaxes the crystal by its own method. Runs on elements and free atoms, which many crystals share, are mostly left out too. Machines differ, so like runs' times can differ severalfold. K-points are counted before symmetry."], "measured": [{"quantity": "volume", "value": 12.12, "conditions": "at an unlisted temperature", "source": "Brunton, Acta Crystallographica B, 1968; COD 9007507"}, {"quantity": "a", "value": 6.837, "conditions": "at an unlisted temperature", "source": "Brunton, Acta Crystallographica B, 1968; COD 9007507"}, {"quantity": "b", "value": 6.262, "conditions": "at an unlisted temperature", "source": "Brunton, Acta Crystallographica B, 1968; COD 9007507"}, {"quantity": "c", "value": 6.792, "conditions": "at an unlisted temperature", "source": "Brunton, Acta Crystallographica B, 1968; COD 9007507"}], "calculated": {"learned potentials": [{"method": "MACE-MPA-0 (a learned potential that was trained on PBE), at its own relaxed structure and not DFT's", "program": "UPET 0.3.1; MACE 0.3.16; ASE 3.30", "calculation": "a look by learned potentials", "values": {"volume": 12.76}, "minus_measured": {"volume": 0.64}, "vCPU_hours": 0.41, "longest_run": "The learned potentials MACE-MPA-0, PET-MAD, PET-OMat and PET-OMATPES, relaxation in each (32 atoms): 73 s on 4 vCPUs (Intel Xeon)", "time_is_shared_with": ["PET-MAD", "PET-OMATPES", "PET-OMat"]}, {"method": "PET-MAD (a learned potential that was trained on r²SCAN), at its own relaxed structure and not DFT's", "program": "UPET 0.3.1; MACE 0.3.16; ASE 3.30", "calculation": "a look by learned potentials", "values": {"volume": 11.57}, "minus_measured": {"volume": -0.55}, "vCPU_hours": 0.41, "longest_run": "The learned potentials MACE-MPA-0, PET-MAD, PET-OMat and PET-OMATPES, relaxation in each (32 atoms): 73 s on 4 vCPUs (Intel Xeon)", "time_is_shared_with": ["PET-OMATPES", "PET-OMat", "MACE-MPA-0"]}, {"method": "PET-OMat (a learned potential that was trained on PBE), at its own relaxed structure and not DFT's", "program": "UPET 0.3.1; MACE 0.3.16; ASE 3.30", "calculation": "a look by learned potentials", "values": {"volume": 12.62}, "minus_measured": {"volume": 0.5}, "vCPU_hours": 0.41, "longest_run": "The learned potentials MACE-MPA-0, PET-MAD, PET-OMat and PET-OMATPES, relaxation in each (32 atoms): 73 s on 4 vCPUs (Intel Xeon)", "time_is_shared_with": ["PET-MAD", "PET-OMATPES", "MACE-MPA-0"]}, {"method": "PET-OMATPES (a learned potential that was trained on r²SCAN), at its own relaxed structure and not DFT's", "program": "UPET 0.3.1; MACE 0.3.16; ASE 3.30", "calculation": "a look by learned potentials", "values": {"volume": 11.35}, "minus_measured": {"volume": -0.77}, "vCPU_hours": 0.41, "longest_run": "The learned potentials MACE-MPA-0, PET-MAD, PET-OMat and PET-OMATPES, relaxation in each (32 atoms): 73 s on 4 vCPUs (Intel Xeon)", "time_is_shared_with": ["PET-MAD", "PET-OMat", "MACE-MPA-0"]}], "the local density approximation": [{"method": "LDA", "program": "our DFT code", "values": {"volume": 10.84, "a": 6.614, "b": 5.927, "c": 6.637}, "minus_measured": {"volume": -1.28, "a": -0.223, "b": -0.335, "c": -0.155}, "volume_above_measured_percent": -10.5, "vCPU_hours": 0.036, "longest_run": "Our DFT code, LDA single point with band energies (12 atoms, 72 k-points, bands at 101 k-points): 8 s on 4 vCPUs (Intel Xeon)"}], "GGAs": [{"method": "AM05", "program": "VASP 6.6.1", "values": {"volume": 12.85, "a": 6.991, "b": 6.326, "c": 6.973}, "minus_measured": {"volume": 0.73, "a": 0.154, "b": 0.064, "c": 0.181}, "volume_above_measured_percent": 6.0}, {"method": "BLYP", "program": "our DFT code", "values": {"volume": 13.05, "a": 6.997, "b": 6.431, "c": 6.961}, "minus_measured": {"volume": 0.93, "a": 0.16, "b": 0.169, "c": 0.169}, "volume_above_measured_percent": 7.7, "vCPU_hours": 0.034, "longest_run": "Our DFT code, BLYP single point (12 atoms, 256 k-points): 9 s on 4 vCPUs (AMD EPYC)"}, {"method": "PBE", "program": "VASP 6.6.1", "values": {"volume": 12.82, "a": 6.978, "b": 6.33, "c": 6.965}, "minus_measured": {"volume": 0.7, "a": 0.141, "b": 0.068, "c": 0.173}, "volume_above_measured_percent": 5.8}, {"method": "PBE", "program": "our DFT code", "values": {"volume": 12.82, "a": 6.973, "b": 6.346, "c": 6.953}, "minus_measured": {"volume": 0.7, "a": 0.136, "b": 0.084, "c": 0.161}, "volume_above_measured_percent": 5.8, "vCPU_hours": 0.033, "longest_run": "Our DFT code, PBE single point (12 atoms, 256 k-points): 8 s on 4 vCPUs (AMD EPYC)"}, {"method": "PBEsol", "program": "our DFT code", "values": {"volume": 12.17, "a": 6.864, "b": 6.193, "c": 6.87}, "minus_measured": {"volume": 0.05, "a": 0.027, "b": -0.069, "c": 0.078}, "volume_above_measured_percent": 0.4, "vCPU_hours": 0.043, "longest_run": "Our DFT code, PBEsol single point (12 atoms, 256 k-points): 14 s on 4 vCPUs (Intel Xeon)"}, {"method": "PBEsol", "program": "VASP 6.6.1", "values": {"volume": 12.19, "a": 6.876, "b": 6.179, "c": 6.886}, "minus_measured": {"volume": 0.07, "a": 0.039, "b": -0.083, "c": 0.094}, "volume_above_measured_percent": 0.6}, {"method": "revPBE", "program": "our DFT code", "values": {"volume": 14.11, "a": 7.163, "b": 6.643, "c": 7.116}, "minus_measured": {"volume": 1.99, "a": 0.326, "b": 0.381, "c": 0.324}, "volume_above_measured_percent": 16.4, "vCPU_hours": 0.048, "longest_run": "Our DFT code, revPBE relaxation (12 atoms, 72 k-points, 9 steps): 13 s on 4 vCPUs (Intel Xeon)"}, {"method": "RPBE", "program": "our DFT code", "values": {"volume": 14.09, "a": 7.164, "b": 6.628, "c": 7.122}, "minus_measured": {"volume": 1.97, "a": 0.327, "b": 0.366, "c": 0.33}, "volume_above_measured_percent": 16.3, "vCPU_hours": 0.049, "longest_run": "Our DFT code, RPBE relaxation (12 atoms, 72 k-points, 8 steps): 9 s on 4 vCPUs (Intel Xeon)"}], "GGAs with dispersion forces": [{"method": "BEEF-vdW", "program": "VASP 6.6.1", "values": {"volume": 12.74, "a": 6.935, "b": 6.365, "c": 6.927}, "minus_measured": {"volume": 0.62, "a": 0.098, "b": 0.103, "c": 0.135}, "volume_above_measured_percent": 5.1}, {"method": "optB86b-vdW", "program": "VASP 6.6.1", "values": {"volume": 11.93, "a": 6.816, "b": 6.154, "c": 6.826}, "minus_measured": {"volume": -0.19, "a": -0.021, "b": -0.108, "c": 0.034}, "volume_above_measured_percent": -1.5}, {"method": "optB88-vdW", "program": "VASP 6.6.1", "values": {"volume": 11.8, "a": 6.788, "b": 6.14, "c": 6.794}, "minus_measured": {"volume": -0.32, "a": -0.049, "b": -0.122, "c": 0.002}, "volume_above_measured_percent": -2.6}, {"method": "PBE+D3", "program": "our DFT code", "values": {"volume": 12.23, "a": 6.856, "b": 6.237, "c": 6.863}, "minus_measured": {"volume": 0.11, "a": 0.019, "b": -0.025, "c": 0.071}, "volume_above_measured_percent": 0.9, "vCPU_hours": 0.051, "longest_run": "Our DFT code, PBE+D3 relaxation (12 atoms, 72 k-points, 8 steps): 18 s on 4 vCPUs (Intel Xeon)"}, {"method": "rev-vdW-DF2", "program": "VASP 6.6.1", "values": {"volume": 12.01, "a": 6.832, "b": 6.17, "c": 6.837}, "minus_measured": {"volume": -0.11, "a": -0.005, "b": -0.092, "c": 0.045}, "volume_above_measured_percent": -0.9}, {"method": "revPBE+D3", "program": "our DFT code", "values": {"volume": 12.72, "a": 6.926, "b": 6.352, "c": 6.938}, "minus_measured": {"volume": 0.6, "a": 0.089, "b": 0.09, "c": 0.146}, "volume_above_measured_percent": 5.0, "vCPU_hours": 0.036, "longest_run": "Our DFT code, revPBE+D3 single point (12 atoms, 256 k-points): 8 s on 4 vCPUs (AMD EPYC)"}, {"method": "rVV10", "program": "VASP 6.6.1", "values": {"volume": 11.79, "a": 6.784, "b": 6.14, "c": 6.792}, "minus_measured": {"volume": -0.33, "a": -0.053, "b": -0.122, "c": 0.0}, "volume_above_measured_percent": -2.7}, {"method": "vdW-DF-cx", "program": "VASP 6.6.1", "values": {"volume": 12.51, "a": 6.921, "b": 6.265, "c": 6.926}, "minus_measured": {"volume": 0.39, "a": 0.084, "b": 0.003, "c": 0.134}, "volume_above_measured_percent": 3.3}, {"method": "vdW-DF2", "program": "VASP 6.6.1", "values": {"volume": 12.16, "a": 6.842, "b": 6.235, "c": 6.84}, "minus_measured": {"volume": 0.04, "a": 0.005, "b": -0.027, "c": 0.048}, "volume_above_measured_percent": 0.4}, {"method": "vdW-DF3-opt2", "program": "VASP 6.6.1", "values": {"volume": 11.78, "a": 6.789, "b": 6.126, "c": 6.797}, "minus_measured": {"volume": -0.34, "a": -0.048, "b": -0.136, "c": 0.005}, "volume_above_measured_percent": -2.8}], "meta-GGAs": [{"method": "LAK", "program": "VASP 6.6.1", "values": {"volume": 11.07, "a": 6.663, "b": 5.972, "c": 6.677}, "minus_measured": {"volume": -1.05, "a": -0.174, "b": -0.29, "c": -0.115}, "volume_above_measured_percent": -8.6}, {"method": "MS2", "program": "VASP 6.6.1", "values": {"volume": 11.88, "a": 6.813, "b": 6.135, "c": 6.82}, "minus_measured": {"volume": -0.24, "a": -0.024, "b": -0.127, "c": 0.028}, "volume_above_measured_percent": -2.0}, {"method": "revTPSS", "program": "VASP 6.6.1", "values": {"volume": 12.8, "a": 6.986, "b": 6.309, "c": 6.968}, "minus_measured": {"volume": 0.68, "a": 0.149, "b": 0.047, "c": 0.176}, "volume_above_measured_percent": 5.6}, {"method": "r²SCAN", "program": "our DFT code", "values": {"volume": 11.62, "a": 6.772, "b": 6.082, "c": 6.77}, "minus_measured": {"volume": -0.5, "a": -0.065, "b": -0.18, "c": -0.022}, "volume_above_measured_percent": -4.1, "vCPU_hours": 0.052, "longest_run": "Our DFT code, r²SCAN single point (12 atoms, 256 k-points): 12 s on 4 vCPUs (AMD EPYC)"}, {"method": "r²SCAN", "program": "VASP 6.6.1", "values": {"volume": 11.53, "a": 6.763, "b": 6.06, "c": 6.755}, "minus_measured": {"volume": -0.59, "a": -0.074, "b": -0.202, "c": -0.037}, "volume_above_measured_percent": -4.8}, {"method": "r²SCAN", "program": "ABINIT 10.8.3", "values": {"volume": 11.68, "a": 6.786, "b": 6.091, "c": 6.785}, "minus_measured": {"volume": -0.44, "a": -0.051, "b": -0.171, "c": -0.007}, "volume_above_measured_percent": -3.6}, {"method": "r²SCAN+D3", "program": "our DFT code", "values": {"volume": 11.39, "a": 6.726, "b": 6.038, "c": 6.73}, "minus_measured": {"volume": -0.73, "a": -0.111, "b": -0.224, "c": -0.062}, "volume_above_measured_percent": -6.0, "vCPU_hours": 0.048, "longest_run": "Our DFT code, r²SCAN+D3 relaxation (12 atoms, 72 k-points, 8 steps): 10 s on 4 vCPUs (Intel Xeon)"}, {"method": "r²SCAN+D4", "program": "our DFT code", "values": {"volume": 11.47, "a": 6.739, "b": 6.06, "c": 6.742}, "minus_measured": {"volume": -0.65, "a": -0.098, "b": -0.202, "c": -0.05}, "volume_above_measured_percent": -5.3, "vCPU_hours": 0.037, "longest_run": "Our DFT code, r²SCAN+D4 single point (12 atoms, 256 k-points): 9 s on 4 vCPUs (AMD EPYC)"}, {"method": "r²SCAN+rVV10", "program": "our DFT code", "values": {"volume": 11.27, "a": 6.705, "b": 6.014, "c": 6.709}, "minus_measured": {"volume": -0.85, "a": -0.132, "b": -0.248, "c": -0.083}, "volume_above_measured_percent": -7.0, "vCPU_hours": 0.062, "longest_run": "Our DFT code, r²SCAN+rVV10 single point (12 atoms, 256 k-points): 9 s on 4 vCPUs (AMD EPYC)"}, {"method": "r²SCAN-L", "program": "VASP 6.6.1", "values": {"volume": 11.63, "a": 6.78, "b": 6.081, "c": 6.772}, "minus_measured": {"volume": -0.49, "a": -0.057, "b": -0.181, "c": -0.02}, "volume_above_measured_percent": -4.0}, {"method": "SCAN", "program": "VASP 6.6.1", "values": {"volume": 11.33, "a": 6.725, "b": 6.02, "c": 6.719}, "minus_measured": {"volume": -0.79, "a": -0.112, "b": -0.242, "c": -0.073}, "volume_above_measured_percent": -6.4}], "hybrid functionals": [{"method": "B3LYP", "program": "our DFT code", "values": {"volume": 12.4, "a": 6.886, "b": 6.311, "c": 6.847}, "minus_measured": {"volume": 0.28, "a": 0.049, "b": 0.049, "c": 0.055}, "volume_above_measured_percent": 2.3, "vCPU_hours": 0.25, "longest_run": "Our DFT code, B3LYP relaxation (12 atoms, 32 k-points, 9 steps): 28 s on 16 vCPUs (AMD EPYC)"}, {"method": "HSE06", "program": "our DFT code", "values": {"volume": 12.31, "a": 6.882, "b": 6.252, "c": 6.865}, "minus_measured": {"volume": 0.19, "a": 0.045, "b": -0.01, "c": 0.073}, "volume_above_measured_percent": 1.6, "vCPU_hours": 0.21, "longest_run": "Our DFT code, HSE06 relaxation (12 atoms, 32 k-points, 7 steps): 26 s on 16 vCPUs (AMD EPYC)"}, {"method": "HSE06", "program": "VASP 6.6.1", "values": {"volume": 12.34, "a": 6.891, "b": 6.243, "c": 6.882}, "minus_measured": {"volume": 0.22, "a": 0.054, "b": -0.019, "c": 0.09}, "volume_above_measured_percent": 1.8}, {"method": "HSE06+D3", "program": "our DFT code", "values": {"volume": 11.74, "a": 6.772, "b": 6.141, "c": 6.773}, "minus_measured": {"volume": -0.38, "a": -0.065, "b": -0.121, "c": -0.019}, "volume_above_measured_percent": -3.1, "vCPU_hours": 0.27, "longest_run": "Our DFT code, HSE06+D3 relaxation (12 atoms, 32 k-points, 7 steps): 36 s on 16 vCPUs (Intel Xeon)"}, {"method": "HSEsol", "program": "our DFT code", "values": {"volume": 11.82, "a": 6.804, "b": 6.135, "c": 6.797}, "minus_measured": {"volume": -0.3, "a": -0.033, "b": -0.127, "c": 0.005}, "volume_above_measured_percent": -2.4, "vCPU_hours": 0.3, "longest_run": "Our DFT code, HSEsol relaxation (12 atoms, 32 k-points, 5 steps): 41 s on 16 vCPUs (AMD EPYC)"}, {"method": "PBE0", "program": "our DFT code", "values": {"volume": 12.32, "a": 6.886, "b": 6.256, "c": 6.862}, "minus_measured": {"volume": 0.2, "a": 0.049, "b": -0.006, "c": 0.07}, "volume_above_measured_percent": 1.7, "vCPU_hours": 0.29, "longest_run": "Our DFT code, PBE0 relaxation (12 atoms, 32 k-points, 7 steps): 44 s on 16 vCPUs (AMD EPYC)"}, {"method": "r²SCAN0", "program": "our DFT code", "values": {"volume": 11.47, "a": 6.742, "b": 6.069, "c": 6.727}, "minus_measured": {"volume": -0.65, "a": -0.095, "b": -0.193, "c": -0.065}, "volume_above_measured_percent": -5.3, "vCPU_hours": 0.25, "longest_run": "Our DFT code, r²SCAN0 relaxation (12 atoms, 32 k-points, 6 steps): 29 s on 16 vCPUs (AMD EPYC)"}, {"method": "r²SCANh", "program": "our DFT code", "values": {"volume": 11.57, "a": 6.762, "b": 6.076, "c": 6.756}, "minus_measured": {"volume": -0.55, "a": -0.075, "b": -0.186, "c": -0.036}, "volume_above_measured_percent": -4.5, "vCPU_hours": 0.22, "longest_run": "Our DFT code, r²SCANh relaxation (12 atoms, 32 k-points, 5 steps): 17 s on 16 vCPUs (AMD EPYC)"}]}, "without_a_value": [{"methods": ["OFR2 in VASP"], "why": "Our set-up doesn't run it."}]}